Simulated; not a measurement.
{"formula": "LiTaO3", "space_group": "R3c", "property": "cell", "units": {"volume": "Å³ per atom", "a": "Å", "c": "Å"}, "notes": ["The measured volume is a single paper's, mostly at room temperature, and other papers' can differ from it by 1 or 2%.", "A calculated cell leaves out zero-point and thermal expansion, unless its method names them.", "The starting structure is a measured one from the Crystallography Open Database, with 10 atoms in the primitive cell.", "A method without structure_from relaxed the crystal itself. Its time sums all of its runs on this crystal, with any search of magnetic orders. A method with structure_from starts from that ground state, whose runs its time leaves out, and so does one with relaxed_again_from, which then relaxes the crystal by its own method. Runs on elements and free atoms, which many crystals share, are mostly left out too. Machines differ, so like runs' times can differ severalfold. K-points are counted before symmetry."], "measured": [{"quantity": "volume", "value": 10.57, "conditions": "at 293 K", "source": "Hsu et al., Acta Crystallographica B, 1997; COD 2101846"}, {"quantity": "a", "value": 5.154, "conditions": "at 293 K", "source": "Hsu et al., Acta Crystallographica B, 1997; COD 2101846"}, {"quantity": "c", "value": 13.783, "conditions": "at 293 K", "source": "Hsu et al., Acta Crystallographica B, 1997; COD 2101846"}], "calculated": {"the local density approximation": [{"method": "LDA", "program": "our DFT code", "values": {"volume": 10.15, "a": 5.073, "c": 13.66}, "minus_measured": {"volume": -0.42, "a": -0.081, "c": -0.123}, "volume_above_measured_percent": -4.0, "vCPU_hours": 0.031, "longest_run": "Our DFT code, LDA single point (10 atoms, 432 k-points): 6 s on 4 vCPUs (AMD EPYC)"}], "GGAs": [{"method": "AM05", "program": "VASP 6.6.1", "values": {"volume": 10.59, "a": 5.155, "c": 13.798}, "minus_measured": {"volume": 0.02, "a": 0.001, "c": 0.015}, "volume_above_measured_percent": 0.2}, {"method": "BLYP", "program": "our DFT code", "values": {"volume": 11.1, "a": 5.232, "c": 14.052}, "minus_measured": {"volume": 0.53, "a": 0.078, "c": 0.269}, "volume_above_measured_percent": 5.1, "vCPU_hours": 0.028, "longest_run": "Our DFT code, BLYP relaxation (10 atoms, 108 k-points, 8 steps): 6 s on 4 vCPUs (AMD EPYC)"}, {"method": "PBE", "program": "VASP 6.6.1", "values": {"volume": 10.84, "a": 5.194, "c": 13.924}, "minus_measured": {"volume": 0.27, "a": 0.04, "c": 0.141}, "volume_above_measured_percent": 2.6}, {"method": "PBE", "program": "our DFT code", "values": {"volume": 10.83, "a": 5.192, "c": 13.922}, "minus_measured": {"volume": 0.26, "a": 0.038, "c": 0.139}, "volume_above_measured_percent": 2.5, "vCPU_hours": 0.032, "longest_run": "Our DFT code, PBE relaxation (10 atoms, 108 k-points, 9 steps): 7 s on 4 vCPUs (AMD EPYC)"}, {"method": "PBEsol", "program": "our DFT code", "values": {"volume": 10.5, "a": 5.14, "c": 13.772}, "minus_measured": {"volume": -0.07, "a": -0.014, "c": -0.011}, "volume_above_measured_percent": -0.6, "vCPU_hours": 0.032, "longest_run": "Our DFT code, PBEsol single point (10 atoms, 432 k-points): 6 s on 4 vCPUs (AMD EPYC)"}, {"method": "PBEsol", "program": "VASP 6.6.1", "values": {"volume": 10.51, "a": 5.141, "c": 13.78}, "minus_measured": {"volume": -0.06, "a": -0.013, "c": -0.003}, "volume_above_measured_percent": -0.5}, {"method": "revPBE", "program": "our DFT code", "values": {"volume": 11.1, "a": 5.239, "c": 14.01}, "minus_measured": {"volume": 0.53, "a": 0.085, "c": 0.227}, "volume_above_measured_percent": 5.0, "vCPU_hours": 0.038, "longest_run": "Our DFT code, revPBE single point with band energies (10 atoms, 108 k-points, bands at 66 k-points): 7 s on 4 vCPUs (AMD EPYC)"}, {"method": "RPBE", "program": "our DFT code", "values": {"volume": 11.17, "a": 5.248, "c": 14.044}, "minus_measured": {"volume": 0.6, "a": 0.094, "c": 0.261}, "volume_above_measured_percent": 5.6, "vCPU_hours": 0.038, "longest_run": "Our DFT code, RPBE relaxation (10 atoms, 108 k-points, 8 steps): 7 s on 4 vCPUs (AMD EPYC)"}], "GGAs with dispersion forces": [{"method": "BEEF-vdW", "program": "VASP 6.6.1", "values": {"volume": 10.84, "a": 5.185, "c": 13.974}, "minus_measured": {"volume": 0.27, "a": 0.031, "c": 0.191}, "volume_above_measured_percent": 2.6}, {"method": "optB86b-vdW", "program": "VASP 6.6.1", "values": {"volume": 10.6, "a": 5.151, "c": 13.837}, "minus_measured": {"volume": 0.03, "a": -0.003, "c": 0.054}, "volume_above_measured_percent": 0.3}, {"method": "optB88-vdW", "program": "VASP 6.6.1", "values": {"volume": 10.67, "a": 5.16, "c": 13.876}, "minus_measured": {"volume": 0.1, "a": 0.006, "c": 0.093}, "volume_above_measured_percent": 0.9}, {"method": "PBE+D3", "program": "our DFT code", "values": {"volume": 10.54, "a": 5.139, "c": 13.83}, "minus_measured": {"volume": -0.03, "a": -0.015, "c": 0.047}, "volume_above_measured_percent": -0.2, "vCPU_hours": 0.039, "longest_run": "Our DFT code, PBE+D3 relaxation (10 atoms, 108 k-points, 7 steps): 6 s on 4 vCPUs (AMD EPYC)"}, {"method": "rev-vdW-DF2", "program": "VASP 6.6.1", "values": {"volume": 10.62, "a": 5.154, "c": 13.848}, "minus_measured": {"volume": 0.05, "a": 0.0, "c": 0.065}, "volume_above_measured_percent": 0.5}, {"method": "revPBE+D3", "program": "our DFT code", "values": {"volume": 10.52, "a": 5.136, "c": 13.819}, "minus_measured": {"volume": -0.05, "a": -0.018, "c": 0.036}, "volume_above_measured_percent": -0.5, "vCPU_hours": 0.038, "longest_run": "Our DFT code, revPBE+D3 single point with band energies (10 atoms, 108 k-points, bands at 66 k-points): 7 s on 4 vCPUs (AMD EPYC)"}, {"method": "rVV10", "program": "VASP 6.6.1", "values": {"volume": 10.84, "a": 5.187, "c": 13.96}, "minus_measured": {"volume": 0.27, "a": 0.033, "c": 0.177}, "volume_above_measured_percent": 2.6}, {"method": "vdW-DF-cx", "program": "VASP 6.6.1", "values": {"volume": 10.58, "a": 5.152, "c": 13.801}, "minus_measured": {"volume": 0.01, "a": -0.002, "c": 0.018}, "volume_above_measured_percent": 0.1}, {"method": "vdW-DF2", "program": "VASP 6.6.1", "values": {"volume": 11.18, "a": 5.237, "c": 14.123}, "minus_measured": {"volume": 0.61, "a": 0.083, "c": 0.34}, "volume_above_measured_percent": 5.8}, {"method": "vdW-DF3-opt2", "program": "VASP 6.6.1", "values": {"volume": 10.56, "a": 5.144, "c": 13.831}, "minus_measured": {"volume": -0.01, "a": -0.01, "c": 0.048}, "volume_above_measured_percent": 0.0}], "meta-GGAs": [{"method": "LAK", "program": "VASP 6.6.1", "values": {"volume": 10.68, "a": 5.161, "c": 13.891}, "minus_measured": {"volume": 0.11, "a": 0.007, "c": 0.108}, "volume_above_measured_percent": 1.1}, {"method": "MS2", "program": "VASP 6.6.1", "values": {"volume": 10.44, "a": 5.124, "c": 13.776}, "minus_measured": {"volume": -0.13, "a": -0.03, "c": -0.007}, "volume_above_measured_percent": -1.2}, {"method": "r²SCAN", "program": "our DFT code", "values": {"volume": 10.51, "a": 5.137, "c": 13.801}, "minus_measured": {"volume": -0.06, "a": -0.017, "c": 0.018}, "volume_above_measured_percent": -0.5, "vCPU_hours": 0.051, "longest_run": "Our DFT code, r²SCAN single point (10 atoms, 108 k-points, spin-polarised): 14 s on 4 vCPUs (AMD EPYC)"}, {"method": "r²SCAN", "program": "VASP 6.6.1", "values": {"volume": 10.51, "a": 5.136, "c": 13.801}, "minus_measured": {"volume": -0.06, "a": -0.018, "c": 0.018}, "volume_above_measured_percent": -0.6}, {"method": "r²SCAN", "program": "ABINIT 10.8.3", "values": {"volume": 10.53, "a": 5.141, "c": 13.801}, "minus_measured": {"volume": -0.04, "a": -0.013, "c": 0.018}, "volume_above_measured_percent": -0.4}, {"method": "r²SCAN+D3", "program": "our DFT code", "values": {"volume": 10.39, "a": 5.113, "c": 13.762}, "minus_measured": {"volume": -0.18, "a": -0.041, "c": -0.021}, "volume_above_measured_percent": -1.7, "vCPU_hours": 0.042, "longest_run": "Our DFT code, r²SCAN+D3 single point (10 atoms, 432 k-points): 7 s on 4 vCPUs (AMD EPYC)"}, {"method": "r²SCAN+D4", "program": "our DFT code", "values": {"volume": 10.44, "a": 5.124, "c": 13.778}, "minus_measured": {"volume": -0.13, "a": -0.03, "c": -0.005}, "volume_above_measured_percent": -1.2, "vCPU_hours": 0.038, "longest_run": "Our DFT code, r²SCAN+D4 relaxation (10 atoms, 108 k-points, 6 steps): 7 s on 4 vCPUs (AMD EPYC)"}, {"method": "r²SCAN+rVV10", "program": "our DFT code", "values": {"volume": 10.4, "a": 5.116, "c": 13.766}, "minus_measured": {"volume": -0.17, "a": -0.038, "c": -0.017}, "volume_above_measured_percent": -1.6, "vCPU_hours": 0.057, "longest_run": "Our DFT code, r²SCAN+rVV10 relaxation (10 atoms, 108 k-points, 6 steps): 12 s on 4 vCPUs (Intel Xeon)"}, {"method": "SCAN", "program": "VASP 6.6.1", "values": {"volume": 10.43, "a": 5.121, "c": 13.779}, "minus_measured": {"volume": -0.14, "a": -0.033, "c": -0.004}, "volume_above_measured_percent": -1.3}], "hybrid functionals": [{"method": "B3LYP", "program": "our DFT code", "values": {"volume": 10.75, "a": 5.174, "c": 13.91}, "minus_measured": {"volume": 0.18, "a": 0.02, "c": 0.127}, "volume_above_measured_percent": 1.7, "vCPU_hours": 0.14, "longest_run": "Our DFT code, B3LYP single point with band energies (10 atoms, 4×4×4 k-mesh, bands at 3 k-points): 10 s on 16 vCPUs (AMD EPYC)"}, {"method": "HSE06", "program": "our DFT code", "values": {"volume": 10.51, "a": 5.138, "c": 13.789}, "minus_measured": {"volume": -0.06, "a": -0.016, "c": 0.006}, "volume_above_measured_percent": -0.6, "vCPU_hours": 0.52, "longest_run": "Our DFT code, HSE06 relaxation (10 atoms, 3×3×3 k-mesh, 5 steps): 67 s on 16 vCPUs (AMD EPYC)"}, {"method": "HSE06", "program": "VASP 6.6.1", "values": {"volume": 10.48, "a": 5.135, "c": 13.773}, "minus_measured": {"volume": -0.09, "a": -0.019, "c": -0.01}, "volume_above_measured_percent": -0.8}, {"method": "HSE06+D3", "program": "our DFT code", "values": {"volume": 10.18, "a": 5.077, "c": 13.685}, "minus_measured": {"volume": -0.39, "a": -0.077, "c": -0.098}, "volume_above_measured_percent": -3.6, "vCPU_hours": 0.18, "longest_run": "Our DFT code, HSE06+D3 relaxation (10 atoms, 3×3×3 k-mesh, 7 steps): 15 s on 16 vCPUs (Intel Xeon)"}, {"method": "HSEsol", "program": "our DFT code", "values": {"volume": 10.29, "a": 5.102, "c": 13.692}, "minus_measured": {"volume": -0.28, "a": -0.052, "c": -0.091}, "volume_above_measured_percent": -2.6, "vCPU_hours": 0.39, "longest_run": "Our DFT code, HSEsol relaxation (10 atoms, 3×3×3 k-mesh, 7 steps): 58 s on 16 vCPUs (AMD EPYC)"}, {"method": "PBE0", "program": "our DFT code", "values": {"volume": 10.5, "a": 5.137, "c": 13.787}, "minus_measured": {"volume": -0.07, "a": -0.017, "c": 0.004}, "volume_above_measured_percent": -0.6, "vCPU_hours": 0.34, "longest_run": "Our DFT code, PBE0 relaxation (10 atoms, 3×3×3 k-mesh, 5 steps): 45 s on 16 vCPUs (Intel Xeon)"}, {"method": "r²SCAN0", "program": "our DFT code", "values": {"volume": 10.33, "a": 5.106, "c": 13.728}, "minus_measured": {"volume": -0.24, "a": -0.048, "c": -0.055}, "volume_above_measured_percent": -2.2, "vCPU_hours": 0.19, "longest_run": "Our DFT code, r²SCAN0 relaxation (10 atoms, 3×3×3 k-mesh, 6 steps): 14 s on 16 vCPUs (AMD EPYC)"}, {"method": "r²SCANh", "program": "our DFT code", "values": {"volume": 10.44, "a": 5.124, "c": 13.772}, "minus_measured": {"volume": -0.13, "a": -0.03, "c": -0.011}, "volume_above_measured_percent": -1.3, "vCPU_hours": 0.36, "longest_run": "Our DFT code, r²SCANh relaxation (10 atoms, 3×3×3 k-mesh, 6 steps): 48 s on 16 vCPUs (Intel Xeon)"}]}, "without_a_value": [{"methods": ["revTPSS in VASP"], "why": "Our set-up doesn't run it."}, {"methods": ["r²SCAN-L in VASP"], "why": "Our set-up doesn't run it."}, {"methods": ["OFR2 in VASP"], "why": "Our set-up doesn't run it."}]}